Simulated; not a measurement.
{"formula": "Mg2Si", "space_group": "Fm-3m", "property": "thermal conductivity of the lattice", "units": {"thermal conductivity of the lattice": "W/(m K)"}, "notes": ["Defects scatter too, so a real sample's value tends to lie below a perfect crystal's.", "The starting structure is a measured one from the Crystallography Open Database, with 3 atoms in the primitive cell.", "A method without structure_from relaxed the crystal itself. Its time sums all of its runs on this crystal, with any search of magnetic orders. A method with structure_from starts from that ground state, whose runs its time leaves out, and so does one with relaxed_again_from, which then relaxes the crystal by its own method. Runs on elements and free atoms, which many crystals share, are mostly left out too. Machines differ, so like runs' times can differ severalfold. K-points are counted before symmetry."], "measured": [{"quantity": "thermal conductivity of the lattice", "value": 7.9, "conditions": "at 300 K", "source": "quoted by Zaitsev et al., Thermoelectrics for Power Generation - A Look at Trends in the Technology, 2016"}], "calculated": {"other methods": [{"method": "Slack's formula on r²SCAN's elastic constants, at 300 K", "program": "dft", "structure_from": "r²SCAN", "calculation": "Christoffel's equation for sound", "notes": ["This is Slack's formula, with a Grüneisen parameter that is only guessed from Poisson's ratio. No scattering of phonons was calculated, and it is often over twofold off."], "values": {"thermal conductivity of the lattice": 61.8}, "minus_measured": {"thermal conductivity of the lattice": 53.9}, "vCPU_hours": 0.02, "longest_run": "r²SCAN relaxation in a fixed cell for the elastic constants (3 atoms, 9×9×9 k-mesh, 3 steps): 10 s on 4 vCPUs (Intel Xeon)"}]}}